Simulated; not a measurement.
{"formula": "EuSe", "space_group": "Fm-3m", "property": "cell", "units": {"volume": "Å³ per atom", "a": "Å"}, "notes": ["The measured volume is a single paper's, mostly at room temperature, and other papers' can differ from it by 1 or 2%.", "A calculated cell leaves out zero-point and thermal expansion, unless its method names them.", "The starting structure is a measured one from the Crystallography Open Database, with 2 atoms in the primitive cell.", "Each ground state has the lowest of a few collinear magnetic orders, which needn't be the real crystal's.", "A method without structure_from relaxed the crystal itself. Its time sums all of its runs on this crystal, with any search of magnetic orders. A method with structure_from starts from that ground state, whose runs its time leaves out, and so does one with relaxed_again_from, which then relaxes the crystal by its own method. Runs on elements and free atoms, which many crystals share, are mostly left out too. Machines differ, so like runs' times can differ severalfold. K-points are counted before symmetry."], "notes_on_several_methods": [{"methods": ["LDA", "AM05", "BLYP", "PBE", "PBEsol", "revPBE", "RPBE", "PBEsol, at 300 K with vibrations, on the crystal relaxed again in that", "BEEF-vdW", "optB86b-vdW", "optB88-vdW", "PBE+D3", "rev-vdW-DF2", "revPBE+D3", "rVV10", "vdW-DF-cx", "vdW-DF2", "vdW-DF3-opt2", "LAK", "r²SCAN", "r²SCAN+D3", "r²SCAN+D4", "r²SCAN+rVV10", "r²SCAN+rVV10, at 300 K with vibrations"], "note": "The ground state's runs didn't search the filling of the open d or f shell, so a state of lower energy, perhaps with a gap, may have been missed."}, {"methods": ["r²SCAN", "r²SCAN+D3", "r²SCAN+D4", "r²SCAN+rVV10"], "note": "r²SCAN can make the volume of a compound of divalent Eu 5% too small. It also binds trivalent Eu too weakly, by about 0.6 eV for each Eu atom beyond its usual error, in our test against measurement."}], "measured": [{"quantity": "volume", "value": 29.66, "conditions": "at an unlisted temperature", "source": "Wyckoff, Crystal Structures, volume 1, 1963; COD 9008634"}, {"quantity": "a", "value": 6.191, "conditions": "at an unlisted temperature", "source": "Wyckoff, Crystal Structures, volume 1, 1963; COD 9008634"}], "calculated": {"the local density approximation": [{"method": "LDA", "program": "our DFT code", "values": {"volume": 25.59, "a": 5.893}, "minus_measured": {"volume": -4.07, "a": -0.298}, "volume_above_measured_percent": -13.7, "magnetic_order": "ferromagnetic", "vCPU_hours": 0.53, "longest_run": "Our DFT code, LDA relaxation (8 atoms, 1,024 k-points, spin-polarised, 4 steps): 50 s on 16 vCPUs (AMD EPYC)"}], "GGAs": [{"method": "AM05", "program": "VASP 6.6.1", "values": {"volume": 26.82, "a": 5.986}, "minus_measured": {"volume": -2.84, "a": -0.205}, "volume_above_measured_percent": -9.6, "magnetic_order": "ferromagnetic"}, {"method": "BLYP", "program": "our DFT code", "values": {"volume": 30.6, "a": 6.256}, "minus_measured": {"volume": 0.94, "a": 0.065}, "volume_above_measured_percent": 3.2, "magnetic_order": "ferromagnetic", "vCPU_hours": 0.41, "longest_run": "Our DFT code, BLYP relaxation (2 atoms, 16×16×16 k-mesh, spin-polarised, 2 steps): 29 s on 4 vCPUs (Intel Xeon)"}, {"method": "PBE", "program": "VASP 6.6.1", "values": {"volume": 28.33, "a": 6.097}, "minus_measured": {"volume": -1.33, "a": -0.094}, "volume_above_measured_percent": -4.5, "magnetic_order": "ferromagnetic"}, {"method": "PBE", "program": "our DFT code", "values": {"volume": 28.5, "a": 6.109}, "minus_measured": {"volume": -1.16, "a": -0.082}, "volume_above_measured_percent": -3.9, "magnetic_order": "ferromagnetic", "vCPU_hours": 0.47, "longest_run": "Our DFT code, PBE relaxation (4 atoms, 2,048 k-points, spin-polarised, 4 steps): 42 s on 16 vCPUs (Intel Xeon)"}, {"method": "PBEsol", "program": "our DFT code", "notes": ["PBEsol puts Eu's filled 4f levels too high, which narrows the gap of a compound of divalent Eu or closes it, and its volume can be 10% too small."], "values": {"volume": 26.65, "a": 5.974}, "minus_measured": {"volume": -3.01, "a": -0.217}, "volume_above_measured_percent": -10.2, "magnetic_order": "ferromagnetic", "vCPU_hours": 0.35, "longest_run": "Our DFT code, PBEsol single point (8 atoms, 256 k-points, spin-polarised, light settings): 38 s on 4 vCPUs (Intel Xeon)"}, {"method": "PBEsol", "program": "VASP 6.6.1", "values": {"volume": 26.5, "a": 5.963}, "minus_measured": {"volume": -3.16, "a": -0.228}, "volume_above_measured_percent": -10.6, "magnetic_order": "ferromagnetic"}, {"method": "revPBE", "program": "our DFT code", "values": {"volume": 29.59, "a": 6.186}, "minus_measured": {"volume": -0.07, "a": -0.005}, "volume_above_measured_percent": -0.3, "magnetic_order": "ferromagnetic", "vCPU_hours": 0.37, "longest_run": "Our DFT code, revPBE single point (8 atoms, 256 k-points, spin-polarised, light settings): 29 s on 4 vCPUs (Intel Xeon)"}, {"method": "RPBE", "program": "our DFT code", "values": {"volume": 30.0, "a": 6.215}, "minus_measured": {"volume": 0.34, "a": 0.024}, "volume_above_measured_percent": 1.2, "magnetic_order": "ferromagnetic", "vCPU_hours": 0.62, "longest_run": "Our DFT code, RPBE relaxation (2 atoms, 12×12×12 k-mesh, spin-polarised, 5 steps): 54 s on 4 vCPUs (Intel Xeon)"}, {"method": "PBEsol, at 300 K with vibrations, on the crystal relaxed again in that", "program": "Our DFT code; the learned potential PET-OMat", "relaxed_again_from": "r²SCAN+rVV10", "calculation": "quasi-harmonic phonons", "magnetic_order_of_its_ground_state": "ferromagnetic", "notes": ["Learned potentials only chose its wavevectors and screened its stability."], "values": {"volume": 27.02}, "details": {"volume": "and 26.65 without them"}, "minus_measured": {"volume": -2.64}, "vCPU_hours": 1.6, "longest_run": "Our DFT code, PBEsol single point (8 atoms, 128 k-points, spin-polarised): 2.9 min on 4 vCPUs (Intel Xeon)"}], "GGAs with dispersion forces": [{"method": "BEEF-vdW", "program": "VASP 6.6.1", "values": {"volume": 30.05, "a": 6.218}, "minus_measured": {"volume": 0.39, "a": 0.027}, "volume_above_measured_percent": 1.3, "magnetic_order": "ferromagnetic"}, {"method": "optB86b-vdW", "program": "VASP 6.6.1", "values": {"volume": 27.52, "a": 6.038}, "minus_measured": {"volume": -2.14, "a": -0.153}, "volume_above_measured_percent": -7.2, "magnetic_order": "ferromagnetic"}, {"method": "optB88-vdW", "program": "VASP 6.6.1", "values": {"volume": 28.16, "a": 6.085}, "minus_measured": {"volume": -1.5, "a": -0.106}, "volume_above_measured_percent": -5.1, "magnetic_order": "ferromagnetic"}, {"method": "PBE+D3", "program": "our DFT code", "values": {"volume": 27.14, "a": 6.01}, "minus_measured": {"volume": -2.52, "a": -0.181}, "volume_above_measured_percent": -8.5, "magnetic_order": "ferromagnetic", "vCPU_hours": 0.76, "longest_run": "Our DFT code, PBE+D3 relaxation (4 atoms, 2,048 k-points, spin-polarised, 4 steps): 1.7 min on 16 vCPUs (Intel Xeon)"}, {"method": "rev-vdW-DF2", "program": "VASP 6.6.1", "values": {"volume": 27.61, "a": 6.045}, "minus_measured": {"volume": -2.05, "a": -0.146}, "volume_above_measured_percent": -6.9, "magnetic_order": "ferromagnetic"}, {"method": "revPBE+D3", "program": "our DFT code", "values": {"volume": 26.92, "a": 5.994}, "minus_measured": {"volume": -2.74, "a": -0.197}, "volume_above_measured_percent": -9.3, "magnetic_order": "ferromagnetic", "vCPU_hours": 0.39, "longest_run": "Our DFT code, revPBE+D3 relaxation (2 atoms, 12×12×12 k-mesh, spin-polarised, 4 steps): 46 s on 4 vCPUs (Intel Xeon)"}, {"method": "rVV10", "program": "VASP 6.6.1", "values": {"volume": 28.55, "a": 6.113}, "minus_measured": {"volume": -1.11, "a": -0.078}, "volume_above_measured_percent": -3.8, "magnetic_order": "ferromagnetic"}, {"method": "vdW-DF-cx", "program": "VASP 6.6.1", "values": {"volume": 27.03, "a": 6.002}, "minus_measured": {"volume": -2.63, "a": -0.189}, "volume_above_measured_percent": -8.9, "magnetic_order": "ferromagnetic"}, {"method": "vdW-DF2", "program": "VASP 6.6.1", "values": {"volume": 31.15, "a": 6.293}, "minus_measured": {"volume": 1.49, "a": 0.102}, "volume_above_measured_percent": 5.0, "magnetic_order": "ferromagnetic"}, {"method": "vdW-DF3-opt2", "program": "VASP 6.6.1", "values": {"volume": 27.4, "a": 6.03}, "minus_measured": {"volume": -2.26, "a": -0.161}, "volume_above_measured_percent": -7.6, "magnetic_order": "ferromagnetic"}], "meta-GGAs": [{"method": "LAK", "program": "VASP 6.6.1", "values": {"volume": 30.03, "a": 6.216}, "minus_measured": {"volume": 0.37, "a": 0.025}, "volume_above_measured_percent": 1.2, "magnetic_order": "ferromagnetic"}, {"method": "r²SCAN", "program": "our DFT code", "values": {"volume": 28.69, "a": 6.122}, "minus_measured": {"volume": -0.97, "a": -0.069}, "volume_above_measured_percent": -3.3, "magnetic_order": "ferromagnetic", "vCPU_hours": 0.67, "longest_run": "Our DFT code, r²SCAN single point (8 atoms, 256 k-points, spin-polarised, light settings): 50 s on 4 vCPUs (Intel Xeon)"}, {"method": "r²SCAN", "program": "VASP 6.6.1", "values": {"volume": 28.5, "a": 6.109}, "minus_measured": {"volume": -1.16, "a": -0.082}, "volume_above_measured_percent": -3.9, "magnetic_order": "ferromagnetic"}, {"method": "r²SCAN", "program": "ABINIT 10.8.3", "values": {"volume": 28.27, "a": 6.092}, "minus_measured": {"volume": -1.39, "a": -0.099}, "volume_above_measured_percent": -4.7, "magnetic_order": "ferromagnetic"}, {"method": "r²SCAN+D3", "program": "our DFT code", "values": {"volume": 28.08, "a": 6.079}, "minus_measured": {"volume": -1.58, "a": -0.112}, "volume_above_measured_percent": -5.3, "magnetic_order": "ferromagnetic", "vCPU_hours": 1.1, "longest_run": "Our DFT code, r²SCAN+D3 relaxation (4 atoms, 2,048 k-points, spin-polarised, 4 steps): 2.1 min on 16 vCPUs (Intel Xeon)"}, {"method": "r²SCAN+D4", "program": "our DFT code", "values": {"volume": 28.35, "a": 6.098}, "minus_measured": {"volume": -1.31, "a": -0.093}, "volume_above_measured_percent": -4.4, "magnetic_order": "ferromagnetic", "vCPU_hours": 0.56, "longest_run": "Our DFT code, r²SCAN+D4 single point (8 atoms, 256 k-points, spin-polarised, light settings): 47 s on 4 vCPUs (Intel Xeon)"}, {"method": "r²SCAN+rVV10", "program": "our DFT code", "values": {"volume": 28.07, "a": 6.078}, "minus_measured": {"volume": -1.59, "a": -0.113}, "volume_above_measured_percent": -5.4, "magnetic_order": "ferromagnetic", "vCPU_hours": 0.95, "longest_run": "Our DFT code, r²SCAN+rVV10 single point (8 atoms, 1,024 k-points, spin-polarised): 96 s on 16 vCPUs (Intel Xeon)"}, {"method": "r²SCAN+rVV10, at 300 K with vibrations", "program": "Our DFT code; the learned potential PET-OMat", "structure_from": "r²SCAN+rVV10", "calculation": "quasi-harmonic phonons", "magnetic_order_of_its_ground_state": "ferromagnetic", "notes": ["Learned potentials only chose its wavevectors and screened its stability."], "values": {"volume": 28.45}, "details": {"volume": "and 28.07 without them"}, "minus_measured": {"volume": -1.21}, "vCPU_hours": 45, "longest_run": "Our DFT code, r²SCAN+rVV10 single point (12 atoms, 96 k-points, spin-polarised): 12 min on 16 vCPUs (Intel Xeon)"}], "hybrid functionals": [{"method": "B3LYP", "program": "our DFT code", "values": {"volume": 31.24, "a": 6.299}, "minus_measured": {"volume": 1.58, "a": 0.108}, "volume_above_measured_percent": 5.3, "magnetic_order": "ferromagnetic", "vCPU_hours": 10, "longest_run": "Our DFT code, B3LYP relaxation (4 atoms, 500 k-points, spin-polarised, 5 steps): 12 min on 16 vCPUs (Intel Xeon)"}, {"method": "HSE06", "program": "our DFT code", "values": {"volume": 29.98, "a": 6.213}, "minus_measured": {"volume": 0.32, "a": 0.022}, "volume_above_measured_percent": 1.1, "magnetic_order": "ferromagnetic", "vCPU_hours": 9.5, "longest_run": "Our DFT code, HSE06 relaxation (4 atoms, 500 k-points, spin-polarised, 4 steps): 16 min on 16 vCPUs (Intel Xeon)"}, {"method": "HSE06+D3", "program": "our DFT code", "values": {"volume": 28.2, "a": 6.088}, "minus_measured": {"volume": -1.46, "a": -0.103}, "volume_above_measured_percent": -4.9, "magnetic_order": "ferromagnetic", "vCPU_hours": 14, "longest_run": "Our DFT code, HSE06+D3 relaxation (4 atoms, 500 k-points, spin-polarised, 3 steps): 26 min on 16 vCPUs (Intel Xeon)"}, {"method": "HSEsol", "program": "our DFT code", "values": {"volume": 28.69, "a": 6.122}, "minus_measured": {"volume": -0.97, "a": -0.069}, "volume_above_measured_percent": -3.3, "magnetic_order": "ferromagnetic", "vCPU_hours": 19, "longest_run": "Our DFT code, HSEsol relaxation (4 atoms, 500 k-points, spin-polarised, 3 steps): 26 min on 16 vCPUs (Intel Xeon)"}, {"method": "PBE0", "program": "our DFT code", "values": {"volume": 29.98, "a": 6.213}, "minus_measured": {"volume": 0.32, "a": 0.022}, "volume_above_measured_percent": 1.1, "magnetic_order": "ferromagnetic", "vCPU_hours": 12, "longest_run": "Our DFT code, PBE0 relaxation (2 atoms, 10×10×10 k-mesh, spin-polarised, 4 steps): 19 min on 16 vCPUs (Intel Xeon)"}, {"method": "r²SCAN0", "program": "our DFT code", "values": {"volume": 30.02, "a": 6.216}, "minus_measured": {"volume": 0.36, "a": 0.025}, "volume_above_measured_percent": 1.2, "magnetic_order": "antiferromagnetic, undecided", "vCPU_hours": 11, "longest_run": "Our DFT code, r²SCAN0 single point (4 atoms, 500 k-points, spin-polarised): 15 min on 16 vCPUs (Intel Xeon)"}, {"method": "r²SCANh", "program": "our DFT code", "values": {"volume": 29.45, "a": 6.177}, "minus_measured": {"volume": -0.21, "a": -0.014}, "volume_above_measured_percent": -0.7, "magnetic_order": "ferromagnetic", "vCPU_hours": 8.0, "longest_run": "Our DFT code, r²SCANh relaxation (4 atoms, 500 k-points, spin-polarised, 4 steps): 9.4 min on 16 vCPUs (Intel Xeon)"}]}, "without_a_value": [{"methods": ["SCAN in VASP"], "why": "Our set-up doesn't run it."}, {"methods": ["revTPSS in VASP"], "why": "Our set-up doesn't run it."}, {"methods": ["MS2 in VASP"], "why": "Our set-up doesn't run it."}, {"methods": ["r²SCAN-L in VASP"], "why": "Our set-up doesn't run it."}, {"methods": ["OFR2 in VASP"], "why": "Our set-up doesn't run it."}, {"methods": ["AFQMC on the volume"], "why": "Our set-up doesn't run it: AFQMC isn't set up for Eu, for want of an atomic dataset with which its Hartree–Fock and RPA parts are known to be sound."}]}